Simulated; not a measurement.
{"formula": "YGa2", "space_group": "P6/mmm", "property": "cell", "units": {"volume": "Å³ per atom", "a": "Å", "c": "Å"}, "notes": ["The measured volume is a single paper's, mostly at room temperature, and other papers' can differ from it by 1 or 2%.", "A calculated cell leaves out zero-point and thermal expansion, unless its method names them.", "The starting structure is a measured one from the Crystallography Open Database, with 3 atoms in the primitive cell.", "A method without structure_from relaxed the crystal itself. Its time sums all of its runs on this crystal, with any search of magnetic orders. A method with structure_from starts from that ground state, whose runs its time leaves out, and so does one with relaxed_again_from, which then relaxes the crystal by its own method. Runs on elements and free atoms, which many crystals share, are mostly left out too. Machines differ, so like runs' times can differ severalfold. K-points are counted before symmetry."], "measured": [{"quantity": "volume", "value": 21.1, "conditions": "at an unlisted temperature", "source": "Yatsenko et al., Journal of the Less-Common Metals 64, 185, 1979; COD 1523117"}, {"quantity": "a", "value": 4.217, "conditions": "at an unlisted temperature", "source": "Yatsenko et al., Journal of the Less-Common Metals 64, 185, 1979; COD 1523117"}, {"quantity": "c", "value": 4.111, "conditions": "at an unlisted temperature", "source": "Yatsenko et al., Journal of the Less-Common Metals 64, 185, 1979; COD 1523117"}], "calculated": {"learned potentials": [{"method": "MACE-MPA-0 (a learned potential that was trained on PBE), at its own relaxed structure and not DFT's", "program": "UPET 0.3.1; MACE 0.3.16; ASE 3.30", "calculation": "a look by learned potentials", "values": {"volume": 21.16}, "minus_measured": {"volume": 0.06}, "vCPU_hours": 0.35, "longest_run": "The learned potentials MACE-MPA-0, PET-MAD, PET-OMat and PET-OMATPES, relaxation in each (32 atoms): 48 s on 4 vCPUs (AMD EPYC)", "time_is_shared_with": ["PET-MAD", "PET-OMATPES", "PET-OMat"]}, {"method": "PET-MAD (a learned potential that was trained on r²SCAN), at its own relaxed structure and not DFT's", "program": "UPET 0.3.1; MACE 0.3.16; ASE 3.30", "calculation": "a look by learned potentials", "values": {"volume": 20.68}, "minus_measured": {"volume": -0.42}, "vCPU_hours": 0.35, "longest_run": "The learned potentials MACE-MPA-0, PET-MAD, PET-OMat and PET-OMATPES, relaxation in each (32 atoms): 48 s on 4 vCPUs (AMD EPYC)", "time_is_shared_with": ["PET-OMATPES", "PET-OMat", "MACE-MPA-0"]}, {"method": "PET-OMat (a learned potential that was trained on PBE), at its own relaxed structure and not DFT's", "program": "UPET 0.3.1; MACE 0.3.16; ASE 3.30", "calculation": "a look by learned potentials", "values": {"volume": 21.14}, "minus_measured": {"volume": 0.04}, "vCPU_hours": 0.35, "longest_run": "The learned potentials MACE-MPA-0, PET-MAD, PET-OMat and PET-OMATPES, relaxation in each (32 atoms): 48 s on 4 vCPUs (AMD EPYC)", "time_is_shared_with": ["PET-MAD", "PET-OMATPES", "MACE-MPA-0"]}, {"method": "PET-OMATPES (a learned potential that was trained on r²SCAN), at its own relaxed structure and not DFT's", "program": "UPET 0.3.1; MACE 0.3.16; ASE 3.30", "calculation": "a look by learned potentials", "values": {"volume": 20.82}, "minus_measured": {"volume": -0.28}, "vCPU_hours": 0.35, "longest_run": "The learned potentials MACE-MPA-0, PET-MAD, PET-OMat and PET-OMATPES, relaxation in each (32 atoms): 48 s on 4 vCPUs (AMD EPYC)", "time_is_shared_with": ["PET-MAD", "PET-OMat", "MACE-MPA-0"]}], "the local density approximation": [{"method": "LDA", "program": "our DFT code", "values": {"volume": 19.52, "a": 4.12, "c": 3.985}, "minus_measured": {"volume": -1.58, "a": -0.097, "c": -0.126}, "volume_above_measured_percent": -7.5, "vCPU_hours": 0.048, "longest_run": "Our DFT code, LDA relaxation (3 atoms, 4,352 k-points, 6 steps): 14 s on 4 vCPUs (AMD EPYC)"}], "GGAs": [{"method": "BLYP", "program": "our DFT code", "values": {"volume": 22.17, "a": 4.266, "c": 4.22}, "minus_measured": {"volume": 1.07, "a": 0.049, "c": 0.109}, "volume_above_measured_percent": 5.1, "vCPU_hours": 0.049, "longest_run": "Our DFT code, BLYP relaxation (3 atoms, 16×16×16 k-mesh, 5 steps): 13 s on 4 vCPUs (Intel Xeon)"}, {"method": "PBE", "program": "VASP 6.6.1", "values": {"volume": 21.14, "a": 4.221, "c": 4.11}, "minus_measured": {"volume": 0.04, "a": 0.004, "c": -0.001}, "volume_above_measured_percent": 0.2}, {"method": "PBE", "program": "our DFT code", "values": {"volume": 21.12, "a": 4.22, "c": 4.108}, "minus_measured": {"volume": 0.02, "a": 0.003, "c": -0.003}, "volume_above_measured_percent": 0.1, "vCPU_hours": 0.047, "longest_run": "Our DFT code, PBE relaxation (3 atoms, 16×16×16 k-mesh, 5 steps): 12 s on 4 vCPUs (Intel Xeon)"}, {"method": "PBEsol", "program": "our DFT code", "values": {"volume": 20.18, "a": 4.166, "c": 4.028}, "minus_measured": {"volume": -0.92, "a": -0.051, "c": -0.083}, "volume_above_measured_percent": -4.4, "vCPU_hours": 0.039, "longest_run": "Our DFT code, PBEsol relaxation (3 atoms, 4,352 k-points, 5 steps): 8 s on 4 vCPUs (Intel Xeon)"}, {"method": "PBEsol", "program": "VASP 6.6.1", "values": {"volume": 20.21, "a": 4.169, "c": 4.027}, "minus_measured": {"volume": -0.89, "a": -0.048, "c": -0.084}, "volume_above_measured_percent": -4.3}, {"method": "revPBE", "program": "our DFT code", "values": {"volume": 21.59, "a": 4.248, "c": 4.145}, "minus_measured": {"volume": 0.49, "a": 0.031, "c": 0.034}, "volume_above_measured_percent": 2.3, "vCPU_hours": 0.049, "longest_run": "Our DFT code, revPBE relaxation (3 atoms, 16×16×16 k-mesh, 5 steps): 12 s on 4 vCPUs (AMD EPYC)"}, {"method": "RPBE", "program": "our DFT code", "values": {"volume": 21.77, "a": 4.258, "c": 4.159}, "minus_measured": {"volume": 0.67, "a": 0.041, "c": 0.048}, "volume_above_measured_percent": 3.2, "vCPU_hours": 0.049, "longest_run": "Our DFT code, RPBE relaxation (3 atoms, 16×16×16 k-mesh, 5 steps): 14 s on 4 vCPUs (AMD EPYC)"}], "GGAs with dispersion forces": [{"method": "BEEF-vdW", "program": "VASP 6.6.1", "values": {"volume": 21.29, "a": 4.246, "c": 4.09}, "minus_measured": {"volume": 0.19, "a": 0.029, "c": -0.021}, "volume_above_measured_percent": 0.9}, {"method": "optB86b-vdW", "program": "VASP 6.6.1", "values": {"volume": 20.62, "a": 4.191, "c": 4.067}, "minus_measured": {"volume": -0.48, "a": -0.026, "c": -0.044}, "volume_above_measured_percent": -2.3}, {"method": "PBE+D3", "program": "our DFT code", "values": {"volume": 20.31, "a": 4.185, "c": 4.018}, "minus_measured": {"volume": -0.79, "a": -0.032, "c": -0.093}, "volume_above_measured_percent": -3.8, "vCPU_hours": 0.049, "longest_run": "Our DFT code, PBE+D3 relaxation (3 atoms, 4,352 k-points, 5 steps): 13 s on 4 vCPUs (Intel Xeon)"}, {"method": "rev-vdW-DF2", "program": "VASP 6.6.1", "values": {"volume": 20.72, "a": 4.197, "c": 4.075}, "minus_measured": {"volume": -0.38, "a": -0.02, "c": -0.036}, "volume_above_measured_percent": -1.8}, {"method": "revPBE+D3", "program": "our DFT code", "values": {"volume": 20.07, "a": 4.185, "c": 3.97}, "minus_measured": {"volume": -1.03, "a": -0.032, "c": -0.141}, "volume_above_measured_percent": -4.9, "vCPU_hours": 0.048, "longest_run": "Our DFT code, revPBE+D3 relaxation (3 atoms, 4,352 k-points, 5 steps): 12 s on 4 vCPUs (AMD EPYC)"}, {"method": "rVV10", "program": "VASP 6.6.1", "values": {"volume": 21.39, "a": 4.242, "c": 4.117}, "minus_measured": {"volume": 0.29, "a": 0.025, "c": 0.006}, "volume_above_measured_percent": 1.3}, {"method": "vdW-DF-cx", "program": "VASP 6.6.1", "values": {"volume": 20.37, "a": 4.18, "c": 4.038}, "minus_measured": {"volume": -0.73, "a": -0.037, "c": -0.073}, "volume_above_measured_percent": -3.5}, {"method": "vdW-DF2", "program": "VASP 6.6.1", "values": {"volume": 22.73, "a": 4.311, "c": 4.236}, "minus_measured": {"volume": 1.63, "a": 0.094, "c": 0.125}, "volume_above_measured_percent": 7.7}, {"method": "vdW-DF3-opt2", "program": "VASP 6.6.1", "values": {"volume": 20.62, "a": 4.191, "c": 4.066}, "minus_measured": {"volume": -0.48, "a": -0.026, "c": -0.045}, "volume_above_measured_percent": -2.3}], "meta-GGAs": [{"method": "LAK", "program": "VASP 6.6.1", "values": {"volume": 21.58, "a": 4.235, "c": 4.168}, "minus_measured": {"volume": 0.48, "a": 0.018, "c": 0.057}, "volume_above_measured_percent": 2.3}, {"method": "MS2", "program": "VASP 6.6.1", "values": {"volume": 20.52, "a": 4.177, "c": 4.074}, "minus_measured": {"volume": -0.58, "a": -0.04, "c": -0.037}, "volume_above_measured_percent": -2.8}, {"method": "revTPSS", "program": "VASP 6.6.1", "values": {"volume": 20.32, "a": 4.18, "c": 4.029}, "minus_measured": {"volume": -0.78, "a": -0.037, "c": -0.082}, "volume_above_measured_percent": -3.7}, {"method": "r²SCAN", "program": "our DFT code", "values": {"volume": 20.82, "a": 4.176, "c": 4.135}, "minus_measured": {"volume": -0.28, "a": -0.041, "c": 0.024}, "volume_above_measured_percent": -1.4, "vCPU_hours": 0.056, "longest_run": "Our DFT code, r²SCAN relaxation (3 atoms, 9×9×9 k-mesh, 5 steps): 12 s on 4 vCPUs (Intel Xeon Platinum 8175M)"}, {"method": "r²SCAN", "program": "VASP 6.6.1", "values": {"volume": 20.83, "a": 4.177, "c": 4.136}, "minus_measured": {"volume": -0.27, "a": -0.04, "c": 0.025}, "volume_above_measured_percent": -1.3}, {"method": "r²SCAN", "program": "ABINIT 10.8.3", "values": {"volume": 20.83, "a": 4.176, "c": 4.138}, "minus_measured": {"volume": -0.27, "a": -0.041, "c": 0.027}, "volume_above_measured_percent": -1.3}, {"method": "r²SCAN+D3", "program": "our DFT code", "values": {"volume": 20.47, "a": 4.159, "c": 4.1}, "minus_measured": {"volume": -0.63, "a": -0.058, "c": -0.011}, "volume_above_measured_percent": -3.0, "vCPU_hours": 0.066, "longest_run": "Our DFT code, r²SCAN+D3 relaxation (3 atoms, 9×9×9 k-mesh, 5 steps): 7 s on 4 vCPUs (AMD EPYC)"}, {"method": "r²SCAN+D4", "program": "our DFT code", "values": {"volume": 20.57, "a": 4.164, "c": 4.111}, "minus_measured": {"volume": -0.53, "a": -0.053, "c": 0.0}, "volume_above_measured_percent": -2.5, "vCPU_hours": 0.07, "longest_run": "Our DFT code, r²SCAN+D4 relaxation (3 atoms, 16×16×16 k-mesh, 5 steps): 8 s on 16 vCPUs (Intel Xeon)"}, {"method": "r²SCAN+rVV10", "program": "our DFT code", "values": {"volume": 20.58, "a": 4.165, "c": 4.11}, "minus_measured": {"volume": -0.52, "a": -0.052, "c": -0.001}, "volume_above_measured_percent": -2.5, "vCPU_hours": 0.063, "longest_run": "Our DFT code, r²SCAN+rVV10 single point (3 atoms, 6×6×6 k-mesh, spin-polarised): 6 s on 4 vCPUs (Intel Xeon)"}, {"method": "SCAN", "program": "VASP 6.6.1", "values": {"volume": 20.62, "a": 4.173, "c": 4.101}, "minus_measured": {"volume": -0.48, "a": -0.044, "c": -0.01}, "volume_above_measured_percent": -2.3}], "hybrid functionals": [{"method": "B3LYP", "program": "our DFT code", "values": {"volume": 21.69, "a": 4.22, "c": 4.22}, "minus_measured": {"volume": 0.59, "a": 0.003, "c": 0.109}, "volume_above_measured_percent": 2.8, "vCPU_hours": 1.3, "longest_run": "Our DFT code, B3LYP relaxation (3 atoms, 8×8×8 k-mesh, 5 steps): 4.7 min on 16 vCPUs (AMD EPYC)"}, {"method": "HSE06", "program": "our DFT code", "values": {"volume": 20.99, "a": 4.193, "c": 4.135}, "minus_measured": {"volume": -0.11, "a": -0.024, "c": 0.024}, "volume_above_measured_percent": -0.6, "vCPU_hours": 0.41, "longest_run": "Our DFT code, HSE06 relaxation (3 atoms, 8×8×8 k-mesh, 4 steps): 80 s on 16 vCPUs (Intel Xeon)"}, {"method": "HSE06", "program": "VASP 6.6.1", "values": {"volume": 20.99, "a": 4.189, "c": 4.144}, "minus_measured": {"volume": -0.11, "a": -0.028, "c": 0.033}, "volume_above_measured_percent": -0.5}, {"method": "HSE06+D3", "program": "our DFT code", "values": {"volume": 19.94, "a": 4.14, "c": 4.03}, "minus_measured": {"volume": -1.16, "a": -0.077, "c": -0.081}, "volume_above_measured_percent": -5.5, "vCPU_hours": 0.49, "longest_run": "Our DFT code, HSE06+D3 relaxation (3 atoms, 8×8×8 k-mesh, 5 steps): 95 s on 16 vCPUs (Intel Xeon)"}, {"method": "HSEsol", "program": "our DFT code", "values": {"volume": 20.36, "a": 4.154, "c": 4.086}, "minus_measured": {"volume": -0.74, "a": -0.063, "c": -0.025}, "volume_above_measured_percent": -3.5, "vCPU_hours": 0.55, "longest_run": "Our DFT code, HSEsol relaxation (3 atoms, 8×8×8 k-mesh, 5 steps): 1.9 min on 16 vCPUs (Intel Xeon)"}, {"method": "PBE0", "program": "our DFT code", "values": {"volume": 20.91, "a": 4.192, "c": 4.122}, "minus_measured": {"volume": -0.19, "a": -0.025, "c": 0.011}, "volume_above_measured_percent": -0.9, "vCPU_hours": 0.44, "longest_run": "Our DFT code, PBE0 relaxation (3 atoms, 8×8×8 k-mesh, 4 steps): 86 s on 16 vCPUs (Intel Xeon)"}, {"method": "r²SCAN0", "program": "our DFT code", "values": {"volume": 20.83, "a": 4.167, "c": 4.157}, "minus_measured": {"volume": -0.27, "a": -0.05, "c": 0.046}, "volume_above_measured_percent": -1.3, "vCPU_hours": 0.34, "longest_run": "Our DFT code, r²SCAN0 relaxation (3 atoms, 8×8×8 k-mesh, 4 steps): 64 s on 16 vCPUs (AMD EPYC)"}, {"method": "r²SCANh", "program": "our DFT code", "values": {"volume": 20.82, "a": 4.168, "c": 4.151}, "minus_measured": {"volume": -0.28, "a": -0.049, "c": 0.04}, "volume_above_measured_percent": -1.3, "vCPU_hours": 1.1, "longest_run": "Our DFT code, r²SCANh relaxation (3 atoms, 8×8×8 k-mesh, 4 steps): 3.8 min on 16 vCPUs (Intel Xeon)"}]}, "without_a_value": [{"methods": ["AM05 in VASP"], "why": "Our set-up doesn't run it."}, {"methods": ["optB88-vdW in VASP"], "why": "Our set-up doesn't run it."}, {"methods": ["r²SCAN-L in VASP"], "why": "Our set-up doesn't run it."}, {"methods": ["OFR2 in VASP"], "why": "Our set-up doesn't run it."}]}